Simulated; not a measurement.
{"formula": "CuBr", "space_group": "F-43m", "property": "formation and cohesive energy", "units": {"formation energy": "eV per atom", "cohesive energy": "eV per atom"}, "notes": ["A measured enthalpy of formation is usually for about 298 K, and from the elements in their standard states. It includes zero-point motion and the heat that the compound and its elements take up from 0 K, which a calculated formation energy leaves out.", "The measured volume is a single paper's, mostly at room temperature, and other papers' can differ from it by 1 or 2%.", "The starting structure is a measured one from the Crystallography Open Database, with 2 atoms in the primitive cell.", "A method without structure_from relaxed the crystal itself. Its time sums all of its runs on this crystal, with any search of magnetic orders. A method with structure_from starts from that ground state, whose runs its time leaves out, and so does one with relaxed_again_from, which then relaxes the crystal by its own method. Runs on elements and free atoms, which many crystals share, are mostly left out too. Machines differ, so like runs' times can differ severalfold. K-points are counted before symmetry."], "notes_on_several_methods": [{"methods": ["r²SCAN", "r²SCAN+D3", "r²SCAN+D4", "r²SCAN+rVV10"], "note": "r²SCAN binds monovalent Cu in halides too weakly against divalent Cu and the metal, by 0.3 to 0.5 eV for each Cu atom in our tests against measurement. So it makes the real CuCl, CuBr and CuI unstable, and halides with less Cu too stable."}], "measured": [{"quantity": "enthalpy of formation", "value": -0.547, "conditions": "at 298 K, by solution calorimetry, taken here to be of the form with space group F-43m", "source": "Ko and Richardson, Bureau of Mines Report of Investigations 8078, 1975", "remark": "Measured enthalpies take bromine as liquid, and the calculation as solid."}, {"quantity": "cohesive energy", "value": 2.88, "conditions": "as an enthalpy, which we made from the first enthalpy of formation above and the elements' measured enthalpies of atomisation at 298 K", "source": "for the elements, Cox et al., CODATA Key Values for Thermodynamics, 1989", "remark": "Vibrations, and the free atoms' spin–orbit coupling, usually put such a value below the cohesive energy that is calculated without them, most of all with light or with heavy elements."}], "calculated": {"the local density approximation": [{"method": "LDA", "program": "our DFT code", "notes": ["Its PAW files were made for PBE, and in tests two programs' LDA formation energies typically differed by 0.01 eV per atom, and by 0.02 in oxides."], "values": {"formation energy": -0.213}, "minus_measured": {"formation energy": 0.334}, "volume_above_measured_percent": -9.8, "vCPU_hours": 0.034, "longest_run": "Our DFT code, LDA single point (4 atoms, 256 k-points, spin-polarised, light settings): 8 s on 4 vCPUs (Intel Xeon)"}], "GGAs": [{"method": "AM05", "program": "VASP 6.6.1", "values": {"formation energy": -0.188}, "minus_measured": {"formation energy": 0.359}, "volume_above_measured_percent": -4.1}, {"method": "BLYP", "program": "our DFT code", "values": {"formation energy": -0.343}, "minus_measured": {"formation energy": 0.204}, "volume_above_measured_percent": 9.6, "vCPU_hours": 0.026, "longest_run": "Our DFT code, BLYP single point with band energies (2 atoms, 432 k-points, bands at 2 k-points): 6 s on 4 vCPUs (Intel Xeon)"}, {"method": "PBE", "program": "VASP 6.6.1", "values": {"formation energy": -0.244}, "minus_measured": {"formation energy": 0.303}, "volume_above_measured_percent": 1.5}, {"method": "PBE", "program": "our DFT code", "values": {"formation energy": -0.239}, "minus_measured": {"formation energy": 0.308}, "volume_above_measured_percent": 1.4, "vCPU_hours": 0.036, "longest_run": "Our DFT code, PBE relaxation (2 atoms, 432 k-points, 5 steps): 13 s on 4 vCPUs (Intel Xeon)"}, {"method": "PBEsol", "program": "our DFT code", "values": {"formation energy": -0.208}, "minus_measured": {"formation energy": 0.339}, "volume_above_measured_percent": -5.7, "vCPU_hours": 0.028, "longest_run": "Our DFT code, PBEsol single point with band energies (2 atoms, 8×8×8 k-mesh, bands at 2 k-points): 6 s on 4 vCPUs (Intel Xeon)"}, {"method": "PBEsol", "program": "VASP 6.6.1", "values": {"formation energy": -0.216}, "minus_measured": {"formation energy": 0.331}, "volume_above_measured_percent": -5.5}, {"method": "revPBE", "program": "our DFT code", "values": {"formation energy": -0.222}, "minus_measured": {"formation energy": 0.325}, "volume_above_measured_percent": 6.0, "vCPU_hours": 0.019, "longest_run": "Our DFT code, revPBE relaxation (2 atoms, 432 k-points, 5 steps): 4 s on 4 vCPUs (Intel Xeon)"}, {"method": "RPBE", "program": "our DFT code", "values": {"formation energy": -0.227}, "minus_measured": {"formation energy": 0.32}, "volume_above_measured_percent": 7.9, "vCPU_hours": 0.02, "longest_run": "Our DFT code, RPBE relaxation (2 atoms, 432 k-points, 6 steps): 5 s on 4 vCPUs (Intel Xeon)"}], "GGAs with dispersion forces": [{"method": "BEEF-vdW", "program": "VASP 6.6.1", "values": {"formation energy": -0.274}, "minus_measured": {"formation energy": 0.273}, "volume_above_measured_percent": 6.2}, {"method": "optB86b-vdW", "program": "VASP 6.6.1", "values": {"formation energy": -0.224}, "minus_measured": {"formation energy": 0.323}, "volume_above_measured_percent": -1.6}, {"method": "optB88-vdW", "program": "VASP 6.6.1", "values": {"formation energy": -0.273}, "minus_measured": {"formation energy": 0.274}, "volume_above_measured_percent": 0.8}, {"method": "PBE+D3", "program": "our DFT code", "values": {"formation energy": -0.144}, "minus_measured": {"formation energy": 0.403}, "volume_above_measured_percent": -3.6, "vCPU_hours": 0.038, "longest_run": "Our DFT code, PBE+D3 single point (4 atoms, 256 k-points, spin-polarised, light settings): 8 s on 4 vCPUs (Intel Xeon)"}, {"method": "rev-vdW-DF2", "program": "VASP 6.6.1", "values": {"formation energy": -0.245}, "minus_measured": {"formation energy": 0.302}, "volume_above_measured_percent": -1.0}, {"method": "revPBE+D3", "program": "our DFT code", "values": {"formation energy": -0.055}, "minus_measured": {"formation energy": 0.492}, "volume_above_measured_percent": -4.9, "vCPU_hours": 0.027, "longest_run": "Our DFT code, revPBE+D3 single point (4 atoms, 256 k-points, spin-polarised, light settings): 8 s on 4 vCPUs (Intel Xeon)"}, {"method": "rVV10", "program": "VASP 6.6.1", "values": {"formation energy": -0.233}, "minus_measured": {"formation energy": 0.314}, "volume_above_measured_percent": 2.4}, {"method": "vdW-DF-cx", "program": "VASP 6.6.1", "values": {"formation energy": -0.198}, "minus_measured": {"formation energy": 0.349}, "volume_above_measured_percent": -3.6}, {"method": "vdW-DF2", "program": "VASP 6.6.1", "values": {"formation energy": -0.372}, "minus_measured": {"formation energy": 0.175}, "volume_above_measured_percent": 13.1}, {"method": "vdW-DF3-opt2", "program": "VASP 6.6.1", "values": {"formation energy": -0.243}, "minus_measured": {"formation energy": 0.304}, "volume_above_measured_percent": -1.8}], "meta-GGAs": [{"method": "LAK", "program": "VASP 6.6.1", "values": {"formation energy": -0.439}, "minus_measured": {"formation energy": 0.108}, "volume_above_measured_percent": 4.5}, {"method": "MS2", "program": "VASP 6.6.1", "values": {"formation energy": -0.102}, "minus_measured": {"formation energy": 0.445}, "volume_above_measured_percent": -2.8}, {"method": "OFR2", "program": "VASP 6.6.1", "notes": ["In our tests this functional took one or more elements, which it isn't run on, to energies that seem too low by over 0.1 eV per atom. A compound could do the same."], "values": {"formation energy": -0.253}, "minus_measured": {"formation energy": 0.294}, "volume_above_measured_percent": -5.6}, {"method": "revTPSS", "program": "VASP 6.6.1", "notes": ["In our tests this functional took one or more elements, which it isn't run on, to energies that seem too low by over 0.1 eV per atom. A compound could do the same."], "values": {"formation energy": -0.063}, "minus_measured": {"formation energy": 0.484}, "volume_above_measured_percent": -2.3}, {"method": "r²SCAN", "program": "our DFT code", "values": {"formation energy": -0.33, "cohesive energy": 2.94}, "minus_measured": {"formation energy": 0.217, "cohesive energy": 0.06}, "volume_above_measured_percent": -2.1, "vCPU_hours": 0.041, "longest_run": "Our DFT code, r²SCAN single point (4 atoms, 256 k-points, spin-polarised, light settings): 14 s on 4 vCPUs (Intel Xeon)"}, {"method": "r²SCAN", "program": "VASP 6.6.1", "values": {"formation energy": -0.335, "cohesive energy": 2.94}, "minus_measured": {"formation energy": 0.212, "cohesive energy": 0.06}, "volume_above_measured_percent": -2.3}, {"method": "r²SCAN", "program": "ABINIT 10.8.3", "values": {"formation energy": -0.325}, "minus_measured": {"formation energy": 0.222}, "volume_above_measured_percent": -1.9}, {"method": "r²SCAN+D3", "program": "our DFT code", "values": {"formation energy": -0.28}, "minus_measured": {"formation energy": 0.267}, "volume_above_measured_percent": -4.1, "vCPU_hours": 0.056, "longest_run": "Our DFT code, r²SCAN+D3 single point (4 atoms, 256 k-points, spin-polarised, light settings): 15 s on 4 vCPUs (Intel Xeon)"}, {"method": "r²SCAN+D4", "program": "our DFT code", "values": {"formation energy": -0.302}, "minus_measured": {"formation energy": 0.245}, "volume_above_measured_percent": -3.5, "vCPU_hours": 0.039, "longest_run": "Our DFT code, r²SCAN+D4 single point with band energies (2 atoms, 8×8×8 k-mesh, bands at 108 k-points): 10 s on 4 vCPUs (Intel Xeon)"}, {"method": "r²SCAN+rVV10", "program": "our DFT code", "values": {"formation energy": -0.302, "cohesive energy": 3.11}, "minus_measured": {"formation energy": 0.245, "cohesive energy": 0.23}, "volume_above_measured_percent": -4.0, "vCPU_hours": 0.058, "longest_run": "Our DFT code, r²SCAN+rVV10 single point with band energies (2 atoms, 8×8×8 k-mesh, bands at 2 k-points): 13 s on 4 vCPUs (Intel Xeon)"}, {"method": "r²SCAN-L", "program": "VASP 6.6.1", "notes": ["In our tests this functional took one or more elements, which it isn't run on, to energies that seem too low by over 0.1 eV per atom. A compound could do the same."], "values": {"formation energy": -0.284}, "minus_measured": {"formation energy": 0.263}, "volume_above_measured_percent": -1.1}, {"method": "SCAN", "program": "VASP 6.6.1", "values": {"formation energy": -0.288}, "minus_measured": {"formation energy": 0.259}, "volume_above_measured_percent": -2.8}], "hybrid functionals": [{"method": "B3LYP", "program": "our DFT code", "values": {"formation energy": -0.564}, "minus_measured": {"formation energy": -0.017}, "volume_above_measured_percent": 8.1, "vCPU_hours": 0.54, "longest_run": "Our DFT code, B3LYP single point (2 atoms, 6×6×6 k-mesh, spin-polarised): 46 s on 16 vCPUs (Intel Xeon)"}, {"method": "HSE06", "program": "our DFT code", "values": {"formation energy": -0.513}, "minus_measured": {"formation energy": 0.034}, "volume_above_measured_percent": 1.9, "vCPU_hours": 0.3, "longest_run": "Our DFT code, HSE06 relaxation (2 atoms, 6×6×6 k-mesh, 4 steps): 16 s on 16 vCPUs (Intel Xeon)"}, {"method": "HSE06+D3", "program": "our DFT code", "values": {"formation energy": -0.391}, "minus_measured": {"formation energy": 0.156}, "volume_above_measured_percent": -3.8, "vCPU_hours": 0.4, "longest_run": "Our DFT code, HSE06+D3 single point (2 atoms, 6×6×6 k-mesh, spin-polarised): 29 s on 16 vCPUs (Intel Xeon)"}, {"method": "HSEsol", "program": "our DFT code", "values": {"formation energy": -0.493}, "minus_measured": {"formation energy": 0.054}, "volume_above_measured_percent": -3.5, "vCPU_hours": 0.59, "longest_run": "Our DFT code, HSEsol relaxation (2 atoms, 6×6×6 k-mesh, 4 steps): 78 s on 16 vCPUs (Intel Xeon)"}, {"method": "PBE0", "program": "our DFT code", "values": {"formation energy": -0.52}, "minus_measured": {"formation energy": 0.027}, "volume_above_measured_percent": 1.6, "vCPU_hours": 0.34, "longest_run": "Our DFT code, PBE0 relaxation (2 atoms, 6×6×6 k-mesh, 4 steps): 18 s on 16 vCPUs (Intel Xeon)"}, {"method": "r²SCAN0", "program": "our DFT code", "values": {"formation energy": -0.596}, "minus_measured": {"formation energy": -0.049}, "volume_above_measured_percent": -0.2, "vCPU_hours": 0.82, "longest_run": "Our DFT code, r²SCAN0 relaxation (2 atoms, 6×6×6 k-mesh, 4 steps): 2.4 min on 16 vCPUs (Intel Xeon)"}, {"method": "r²SCANh", "program": "our DFT code", "values": {"formation energy": -0.442}, "minus_measured": {"formation energy": 0.105}, "volume_above_measured_percent": -1.3, "vCPU_hours": 0.26, "longest_run": "Our DFT code, r²SCAN single point (4 atoms, 256 k-points, spin-polarised, light settings): 14 s on 4 vCPUs (Intel Xeon)"}]}}